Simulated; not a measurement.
{"formula": "LiGaO2", "space_group": "Pna2_1", "property": "permittivity and refractive index", "units": {}, "notes": ["A static permittivity can change greatly with temperature where a phonon is soft.", "The starting structure is a measured one from the Crystallography Open Database, with 16 atoms in the primitive cell.", "A method without structure_from relaxed the crystal itself. Its time sums all of its runs on this crystal, with any search of magnetic orders. A method with structure_from starts from that ground state, whose runs its time leaves out, and so does one with relaxed_again_from, which then relaxes the crystal by its own method. Runs on elements and free atoms, which many crystals share, are mostly left out too. Machines differ, so like runs' times can differ severalfold. K-points are counted before symmetry."], "notes_on_several_methods": [{"methods": ["B3LYP", "HSE06", "HSE06+D3", "HSEsol", "PBE0", "r²SCAN0", "r²SCANh"], "note": "The force constants come from a coarser k-mesh than usual, and are corrected by the change that r²SCAN shows between the two."}], "caution": "Some of these results are doubtful; see the notes after them.", "measured": [{"quantity": "static permittivity along c", "value": 8.3, "conditions": "along c", "source": "quoted by Boonchun and Lambrecht, Bulletin of the American Physical Society, 2010", "remark": "In this crystal's measurements, a, b and c should be those of about 5.39, 6.37 and 5.00 Å. They haven't been renamed to suit the calculated cell, which may name its axes otherwise, as may the papers."}, {"quantity": "electronic permittivity along a", "value": 3.03, "conditions": "along a, by spectroscopic ellipsometry", "source": "quoted by Dadkhah et al., arXiv:2302.03150, 2023", "remark": "In this crystal's measurements, a, b and c should be those of about 5.39, 6.37 and 5.00 Å. They haven't been renamed to suit the calculated cell, which may name its axes otherwise, as may the papers."}, {"quantity": "electronic permittivity along b", "value": 2.93, "conditions": "along b, by spectroscopic ellipsometry", "source": "quoted by Dadkhah et al., arXiv:2302.03150, 2023", "remark": "In this crystal's measurements, a, b and c should be those of about 5.39, 6.37 and 5.00 Å. They haven't been renamed to suit the calculated cell, which may name its axes otherwise, as may the papers."}, {"quantity": "electronic permittivity along c", "value": 3.02, "conditions": "along c, by spectroscopic ellipsometry", "source": "quoted by Dadkhah et al., arXiv:2302.03150, 2023", "remark": "In this crystal's measurements, a, b and c should be those of about 5.39, 6.37 and 5.00 Å. They haven't been renamed to suit the calculated cell, which may name its axes otherwise, as may the papers."}], "calculated": {"the local density approximation": [{"method": "LDA", "program": "our DFT code", "structure_from": "LDA", "calculation": "the dielectric response", "values": {"static permittivity along c": 7.26, "electronic permittivity along a": 3.38, "electronic permittivity along b": 3.25, "electronic permittivity along c": 3.38}, "minus_measured": {"static permittivity along c": -1.04, "electronic permittivity along a": 0.35, "electronic permittivity along b": 0.32, "electronic permittivity along c": 0.36}, "vCPU_hours": 0.48, "longest_run": "Our DFT code, LDA DFPT Γ-point phonons, permittivity and Born charges with their ground state (16 atoms, 72 k-points, 288-point k-mesh for the field's response in a reduced basis): 1.8 min on 16 vCPUs (Intel Xeon)"}], "GGAs": [{"method": "BLYP", "program": "our DFT code", "structure_from": "BLYP", "calculation": "the dielectric response", "values": {"static permittivity along c": 8.02, "electronic permittivity along a": 3.34, "electronic permittivity along b": 3.19, "electronic permittivity along c": 3.32}, "minus_measured": {"static permittivity along c": -0.28, "electronic permittivity along a": 0.31, "electronic permittivity along b": 0.26, "electronic permittivity along c": 0.3}, "vCPU_hours": 0.26, "longest_run": "Our DFT code, BLYP DFPT Γ-point phonons, permittivity and Born charges with their ground state (16 atoms, 54 k-points, 96-point k-mesh for the field's response in a reduced basis): 59 s on 16 vCPUs (AMD EPYC)"}, {"method": "PBE", "program": "our DFT code", "structure_from": "PBE", "calculation": "the dielectric response", "values": {"static permittivity along c": 7.87, "electronic permittivity along a": 3.38, "electronic permittivity along b": 3.24, "electronic permittivity along c": 3.37}, "minus_measured": {"static permittivity along c": -0.43, "electronic permittivity along a": 0.35, "electronic permittivity along b": 0.31, "electronic permittivity along c": 0.35}, "vCPU_hours": 0.73, "longest_run": "Our DFT code, PBE DFPT Γ-point phonons, permittivity and Born charges with their ground state (16 atoms, 54 k-points, 96-point k-mesh for the field's response in a reduced basis): 2.7 min on 16 vCPUs (AMD EPYC)"}, {"method": "PBEsol", "program": "our DFT code", "structure_from": "PBEsol", "calculation": "the dielectric response", "values": {"static permittivity along c": 7.6, "electronic permittivity along a": 3.4, "electronic permittivity along b": 3.27, "electronic permittivity along c": 3.4}, "minus_measured": {"static permittivity along c": -0.7, "electronic permittivity along a": 0.37, "electronic permittivity along b": 0.34, "electronic permittivity along c": 0.38}, "vCPU_hours": 0.49, "longest_run": "Our DFT code, PBEsol DFPT Γ-point phonons, permittivity and Born charges with their ground state (16 atoms, 54 k-points, 96-point k-mesh for the field's response in a reduced basis): 1.9 min on 16 vCPUs (AMD EPYC)"}, {"method": "PBEsol, on the structure from r²SCAN", "program": "our DFT code", "structure_from": "r²SCAN", "calculation": "the electrons' response", "values": {"electronic permittivity along a": 3.39, "electronic permittivity along b": 3.26, "electronic permittivity along c": 3.39}, "minus_measured": {"electronic permittivity along a": 0.36, "electronic permittivity along b": 0.33, "electronic permittivity along c": 0.37}, "vCPU_hours": 0.18, "longest_run": "Our DFT code, PBEsol DFPT permittivity and Born charges with their ground state (16 atoms, 54 k-points, 96-point k-mesh for the field's response in a reduced basis): 37 s on 16 vCPUs (AMD EPYC)"}, {"method": "revPBE", "program": "our DFT code", "structure_from": "revPBE", "calculation": "the dielectric response", "values": {"static permittivity along c": 8.16, "electronic permittivity along a": 3.35, "electronic permittivity along b": 3.21, "electronic permittivity along c": 3.34}, "minus_measured": {"static permittivity along c": -0.14, "electronic permittivity along a": 0.32, "electronic permittivity along b": 0.28, "electronic permittivity along c": 0.32}, "vCPU_hours": 0.35, "longest_run": "Our DFT code, revPBE DFPT Γ-point phonons, permittivity and Born charges with their ground state (16 atoms, 48 k-points, 192-point k-mesh for the field's response in a reduced basis): 78 s on 16 vCPUs (AMD EPYC)"}, {"method": "RPBE", "program": "our DFT code", "structure_from": "RPBE", "calculation": "the dielectric response", "values": {"static permittivity along c": 8.21, "electronic permittivity along a": 3.34, "electronic permittivity along b": 3.2, "electronic permittivity along c": 3.33}, "minus_measured": {"static permittivity along c": -0.09, "electronic permittivity along a": 0.31, "electronic permittivity along b": 0.27, "electronic permittivity along c": 0.31}, "vCPU_hours": 0.27, "longest_run": "Our DFT code, RPBE DFPT Γ-point phonons, permittivity and Born charges with their ground state (16 atoms, 48 k-points, 192-point k-mesh for the field's response in a reduced basis): 60 s on 16 vCPUs (AMD EPYC)"}], "GGAs with dispersion forces": [{"method": "PBE+D3", "program": "our DFT code", "structure_from": "PBE+D3", "calculation": "the dielectric response", "values": {"static permittivity along c": 7.53, "electronic permittivity along a": 3.38, "electronic permittivity along b": 3.25, "electronic permittivity along c": 3.38}, "minus_measured": {"static permittivity along c": -0.77, "electronic permittivity along a": 0.35, "electronic permittivity along b": 0.32, "electronic permittivity along c": 0.36}, "vCPU_hours": 0.42, "longest_run": "Our DFT code, PBE+D3 DFPT Γ-point phonons, permittivity and Born charges with their ground state (16 atoms, 54 k-points, 96-point k-mesh for the field's response in a reduced basis): 95 s on 16 vCPUs (AMD EPYC)"}, {"method": "revPBE+D3", "program": "our DFT code", "structure_from": "revPBE+D3", "calculation": "the dielectric response", "values": {"static permittivity along c": 7.44, "electronic permittivity along a": 3.36, "electronic permittivity along b": 3.22, "electronic permittivity along c": 3.36}, "minus_measured": {"static permittivity along c": -0.86, "electronic permittivity along a": 0.33, "electronic permittivity along b": 0.29, "electronic permittivity along c": 0.34}, "vCPU_hours": 0.26, "longest_run": "Our DFT code, revPBE+D3 DFPT Γ-point phonons, permittivity and Born charges with their ground state (16 atoms, 54 k-points, 96-point k-mesh for the field's response in a reduced basis): 58 s on 16 vCPUs (AMD EPYC)"}], "meta-GGAs": [{"method": "r²SCAN", "program": "our DFT code", "structure_from": "r²SCAN", "calculation": "the dielectric response", "values": {"static permittivity along c": 7.14, "electronic permittivity along a": 3.15, "electronic permittivity along b": 3.04, "electronic permittivity along c": 3.14}, "minus_measured": {"static permittivity along c": -1.16, "electronic permittivity along a": 0.12, "electronic permittivity along b": 0.11, "electronic permittivity along c": 0.12}, "vCPU_hours": 0.57, "longest_run": "Our DFT code, r²SCAN DFPT Γ-point phonons, permittivity and Born charges with their ground state (16 atoms, 54 k-points, 96-point k-mesh for the field's response in a reduced basis, 360-point k-mesh for the sum of the electric susceptibility): 2.1 min on 16 vCPUs (AMD EPYC)"}, {"method": "r²SCAN", "program": "VASP 6.6.1", "structure_from": "r²SCAN", "calculation": "the dielectric response", "notes": ["VASP calculated the response to a field from finite fields, and the vibrations at Γ from displacements in r²SCAN, for the crystal as our DFT code relaxed it."], "values": {"static permittivity along c": 7.0, "electronic permittivity along a": 3.14, "electronic permittivity along b": 3.03, "electronic permittivity along c": 3.13}, "minus_measured": {"static permittivity along c": -1.3, "electronic permittivity along a": 0.11, "electronic permittivity along b": 0.1, "electronic permittivity along c": 0.11}}, {"method": "r²SCAN", "program": "our DFT code", "structure_from": "r²SCAN+rVV10", "calculation": "the dielectric response", "values": {"electronic permittivity along a": 3.15, "electronic permittivity along b": 3.04, "electronic permittivity along c": 3.15}, "minus_measured": {"electronic permittivity along a": 0.12, "electronic permittivity along b": 0.11, "electronic permittivity along c": 0.13}, "vCPU_hours": 7.3, "longest_run": "Our DFT code, r²SCAN+rVV10 finite-difference Γ-point phonons with their ground state (16 atoms, 54 k-points): 26 min on 16 vCPUs (Intel Xeon)", "time_is_shared_with": ["r²SCAN+rVV10"]}, {"method": "r²SCAN", "program": "our DFT code", "structure_from": "r²SCAN+D4", "calculation": "the dielectric response", "values": {"electronic permittivity along a": 3.15, "electronic permittivity along b": 3.04, "electronic permittivity along c": 3.15}, "minus_measured": {"electronic permittivity along a": 0.12, "electronic permittivity along b": 0.11, "electronic permittivity along c": 0.13}, "vCPU_hours": 1.1, "longest_run": "Our DFT code, r²SCAN+D4 finite-difference Γ-point phonons with their ground state (16 atoms, 54 k-points): 2.9 min on 16 vCPUs (AMD EPYC)", "time_is_shared_with": ["r²SCAN+D4"]}, {"method": "r²SCAN with independent particles and r²SCAN's gap", "program": "our DFT code", "structure_from": "r²SCAN", "calculation": "an absorption spectrum", "qualified_as": {"electronic permittivity": "a mean over directions"}, "values": {"electronic permittivity": 3.17}, "vCPU_hours": 0.69, "longest_run": "Our DFT code, r²SCAN single point with independent-particle optics (16 atoms, 96 k-points, 41 empty bands): 10 min on 4 vCPUs (AMD EPYC)"}, {"method": "r²SCAN+D3", "program": "our DFT code", "structure_from": "r²SCAN+D3", "calculation": "the dielectric response", "values": {"static permittivity along c": 7.01, "electronic permittivity along a": 3.15, "electronic permittivity along b": 3.04, "electronic permittivity along c": 3.15}, "minus_measured": {"static permittivity along c": -1.29, "electronic permittivity along a": 0.12, "electronic permittivity along b": 0.11, "electronic permittivity along c": 0.13}, "vCPU_hours": 2.0, "longest_run": "Our DFT code, r²SCAN+D3 DFPT Γ-point phonons, permittivity and Born charges with their ground state (16 atoms, 72 k-points, 288-point k-mesh for the field's response in a reduced basis): 7.3 min on 16 vCPUs (Intel Xeon)"}, {"method": "r²SCAN+D4", "program": "our DFT code", "structure_from": "r²SCAN+D4", "calculation": "the dielectric response", "values": {"static permittivity along c": 7.05}, "minus_measured": {"static permittivity along c": -1.25}, "vCPU_hours": 1.1, "longest_run": "Our DFT code, r²SCAN+D4 finite-difference Γ-point phonons with their ground state (16 atoms, 54 k-points): 2.9 min on 16 vCPUs (AMD EPYC)", "time_is_shared_with": ["r²SCAN"]}, {"method": "r²SCAN+rVV10", "program": "our DFT code", "structure_from": "r²SCAN+rVV10", "calculation": "the dielectric response", "values": {"static permittivity along c": 7.04}, "minus_measured": {"static permittivity along c": -1.26}, "vCPU_hours": 7.3, "longest_run": "Our DFT code, r²SCAN+rVV10 finite-difference Γ-point phonons with their ground state (16 atoms, 54 k-points): 26 min on 16 vCPUs (Intel Xeon)", "time_is_shared_with": ["r²SCAN"]}, {"method": "r²SCAN, on the structure from r²SCAN", "program": "our DFT code", "structure_from": "r²SCAN", "calculation": "the electrons' response", "values": {"electronic permittivity along a": 3.15, "electronic permittivity along b": 3.04, "electronic permittivity along c": 3.14}, "minus_measured": {"electronic permittivity along a": 0.12, "electronic permittivity along b": 0.11, "electronic permittivity along c": 0.12}, "vCPU_hours": 0.3, "longest_run": "Our DFT code, r²SCAN DFPT permittivity and Born charges with their ground state (16 atoms, 54 k-points, 96-point k-mesh for the field's response in a reduced basis): 65 s on 16 vCPUs (AMD EPYC)"}], "hybrid functionals": [{"method": "B3LYP", "program": "our DFT code", "structure_from": "B3LYP", "calculation": "the dielectric response", "caution": "Some of these results are doubtful; see the notes after them.", "values": {"static permittivity along c": 7.32, "electronic permittivity along a": 3.03, "electronic permittivity along b": 2.92, "electronic permittivity along c": 3.01}, "minus_measured": {"static permittivity along c": -0.98, "electronic permittivity along a": 0.0, "electronic permittivity along b": -0.01, "electronic permittivity along c": -0.01}, "vCPU_hours": 4.5, "longest_run": "Our DFT code, B3LYP DFPT Γ-point phonons with their ground state (16 atoms, 24 k-points): 7.8 min on 16 vCPUs (AMD EPYC)"}, {"method": "HSE06", "program": "our DFT code", "structure_from": "HSE06", "calculation": "the dielectric response", "caution": "Some of these results are doubtful; see the notes after them.", "values": {"static permittivity along c": 7.18, "electronic permittivity along a": 3.01, "electronic permittivity along b": 2.91, "electronic permittivity along c": 3.01}, "minus_measured": {"static permittivity along c": -1.12, "electronic permittivity along a": -0.02, "electronic permittivity along b": -0.02, "electronic permittivity along c": -0.01}, "vCPU_hours": 5.8, "longest_run": "Our DFT code, HSE06 DFPT Γ-point phonons with their ground state (16 atoms, 24 k-points): 11 min on 16 vCPUs (AMD EPYC)"}, {"method": "HSE06+D3", "program": "our DFT code", "structure_from": "HSE06+D3", "calculation": "the dielectric response", "caution": "Some of these results are doubtful; see the notes after them.", "values": {"static permittivity along c": 6.85, "electronic permittivity along a": 3.03, "electronic permittivity along b": 2.93, "electronic permittivity along c": 3.02}, "minus_measured": {"static permittivity along c": -1.45, "electronic permittivity along a": 0.0, "electronic permittivity along b": 0.0, "electronic permittivity along c": 0.0}, "vCPU_hours": 5.1, "longest_run": "Our DFT code, HSE06+D3 DFPT Γ-point phonons with their ground state (16 atoms, 36 k-points): 9.9 min on 16 vCPUs (AMD EPYC)"}, {"method": "HSE06, on the structure from r²SCAN", "program": "our DFT code", "structure_from": "r²SCAN", "calculation": "the electrons' response", "caution": "Some of these results are doubtful; see the notes after them.", "values": {"electronic permittivity along a": 3.02, "electronic permittivity along b": 2.92, "electronic permittivity along c": 3.02}, "minus_measured": {"electronic permittivity along a": -0.01, "electronic permittivity along b": -0.01, "electronic permittivity along c": 0.0}, "vCPU_hours": 1.6, "longest_run": "Our DFT code, HSE06 DFPT permittivity and Born charges with their ground state (16 atoms, 3×3×3 k-mesh): 4.5 min on 16 vCPUs (AMD EPYC)"}, {"method": "HSEsol", "program": "our DFT code", "structure_from": "HSEsol", "calculation": "the dielectric response", "caution": "Some of these results are doubtful; see the notes after them.", "values": {"static permittivity along c": 6.99, "electronic permittivity along a": 3.03, "electronic permittivity along b": 2.94, "electronic permittivity along c": 3.03}, "minus_measured": {"static permittivity along c": -1.31, "electronic permittivity along a": 0.0, "electronic permittivity along b": 0.01, "electronic permittivity along c": 0.01}, "vCPU_hours": 4.2, "longest_run": "Our DFT code, HSEsol DFPT Γ-point phonons with their ground state (16 atoms, 24 k-points): 6.7 min on 16 vCPUs (AMD EPYC)"}, {"method": "PBE0", "program": "our DFT code", "structure_from": "PBE0", "calculation": "the dielectric response", "caution": "Some of these results are doubtful; see the notes after them.", "values": {"static permittivity along c": 7.15, "electronic permittivity along a": 3.01, "electronic permittivity along b": 2.91, "electronic permittivity along c": 3.0}, "minus_measured": {"static permittivity along c": -1.15, "electronic permittivity along a": -0.02, "electronic permittivity along b": -0.02, "electronic permittivity along c": -0.02}, "vCPU_hours": 3.7, "longest_run": "Our DFT code, PBE0 DFPT Γ-point phonons with their ground state (16 atoms, 24 k-points): 7.0 min on 16 vCPUs (AMD EPYC)"}, {"method": "r²SCAN with independent particles and HSE06's gap", "program": "our DFT code", "structure_from": "r²SCAN", "calculation": "an absorption spectrum", "qualified_as": {"electronic permittivity": "a mean over directions"}, "values": {"electronic permittivity": 2.96}, "vCPU_hours": 0.5, "longest_run": "Our DFT code, r²SCAN single point with independent-particle optics (16 atoms, 96 k-points, 41 empty bands): 3.0 min on 4 vCPUs (AMD EPYC)"}, {"method": "r²SCAN0", "program": "our DFT code", "structure_from": "r²SCAN0", "calculation": "the dielectric response", "caution": "Some of these results are doubtful; see the notes after them.", "values": {"static permittivity along c": 6.78, "electronic permittivity along a": 2.91, "electronic permittivity along b": 2.83, "electronic permittivity along c": 2.91}, "minus_measured": {"static permittivity along c": -1.52, "electronic permittivity along a": -0.12, "electronic permittivity along b": -0.1, "electronic permittivity along c": -0.11}, "vCPU_hours": 4.3, "longest_run": "Our DFT code, r²SCAN0 DFPT Γ-point phonons with their ground state (16 atoms, 24 k-points): 7.8 min on 16 vCPUs (AMD EPYC)"}, {"method": "r²SCANh", "program": "our DFT code", "structure_from": "r²SCANh", "calculation": "the dielectric response", "caution": "Some of these results are doubtful; see the notes after them.", "values": {"static permittivity along c": 6.97, "electronic permittivity along a": 3.04, "electronic permittivity along b": 2.94, "electronic permittivity along c": 3.04}, "minus_measured": {"static permittivity along c": -1.33, "electronic permittivity along a": 0.01, "electronic permittivity along b": 0.01, "electronic permittivity along c": 0.02}, "vCPU_hours": 7.4, "longest_run": "Our DFT code, r²SCANh DFPT Γ-point phonons with their ground state (16 atoms, 24 k-points): 19 min on 16 vCPUs (AMD EPYC)"}], "GW and the Bethe–Salpeter equation": [{"method": "r²SCAN with independent particles and G₀W₀'s gap", "program": "our DFT code", "structure_from": "r²SCAN", "calculation": "an absorption spectrum", "qualified_as": {"electronic permittivity": "a mean over directions"}, "values": {"electronic permittivity": 2.79}, "vCPU_hours": 3.8, "longest_run": "Our DFT code, G₀W₀@r²SCAN quasiparticle energies with their ground state (16 atoms, 32 k-points, 445 bands, 100 eV screening cutoff): 16 min on 4 vCPUs (AMD EPYC)"}]}, "notes_on_the_results": {"notes_on_several_methods": [{"methods": ["B3LYP", "HSE06", "HSE06+D3", "HSE06, on the structure from r²SCAN", "HSEsol", "PBE0", "r²SCAN0", "r²SCANh"], "note": "The field's k-mesh was a little too coarse. So the response is corrected by two thirds of the change that r²SCAN shows from that mesh to a converged one, since HSE06's electronic permittivity changed by about that share in our tests."}]}}